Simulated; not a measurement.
{"formula": "Cs2Sb", "space_group": "Pnma", "property": "cell", "units": {"volume": "Å³ per atom", "a": "Å", "b": "Å", "c": "Å"}, "notes": ["The measured volume is a single paper's, mostly at room temperature, and other papers' can differ from it by 1 or 2%.", "A calculated cell leaves out zero-point and thermal expansion, unless its method names them.", "The starting structure is a measured one from the Crystallography Open Database, with 24 atoms in the primitive cell.", "A method without structure_from relaxed the crystal itself. Its time sums all of its runs on this crystal, with any search of magnetic orders. A method with structure_from starts from that ground state, whose runs its time leaves out, and so does one with relaxed_again_from, which then relaxes the crystal by its own method. Runs on elements and free atoms, which many crystals share, are mostly left out too. Machines differ, so like runs' times can differ severalfold. K-points are counted before symmetry."], "caution": "Some of these results are doubtful; see the notes after them.", "measured": [{"quantity": "volume", "value": 46.27, "conditions": "at an unlisted temperature", "source": "Hirschle and Röhr, Zeitschrift für anorganische und allgemeine Chemie 626, 1992, 2000; COD 1526333"}, {"quantity": "a", "value": 15.985, "conditions": "at an unlisted temperature", "source": "Hirschle and Röhr, Zeitschrift für anorganische und allgemeine Chemie 626, 1992, 2000; COD 1526333"}, {"quantity": "b", "value": 6.319, "conditions": "at an unlisted temperature", "source": "Hirschle and Röhr, Zeitschrift für anorganische und allgemeine Chemie 626, 1992, 2000; COD 1526333"}, {"quantity": "c", "value": 10.995, "conditions": "at an unlisted temperature", "source": "Hirschle and Röhr, Zeitschrift für anorganische und allgemeine Chemie 626, 1992, 2000; COD 1526333"}], "calculated": {"the local density approximation": [{"method": "LDA", "program": "our DFT code", "values": {"volume": 43.48, "a": 15.636, "b": 6.168, "c": 10.82}, "minus_measured": {"volume": -2.79, "a": -0.349, "b": -0.151, "c": -0.175}, "volume_above_measured_percent": -6.1, "vCPU_hours": 0.75, "longest_run": "Our DFT code, LDA single point with band energies (24 atoms, 30 k-points, bands at 55 k-points): 42 s on 16 vCPUs (Intel Xeon)"}], "GGAs": [{"method": "AM05", "program": "VASP 6.6.1", "caution": "Some of these results are doubtful; see the notes after them.", "values": {"volume": 48.99, "a": 16.474, "b": 6.516, "c": 10.954}, "minus_measured": {"volume": 2.72, "a": 0.489, "b": 0.197, "c": -0.041}, "volume_above_measured_percent": 5.9}, {"method": "BLYP", "program": "our DFT code", "values": {"volume": 56.44}, "minus_measured": {"volume": 10.17}, "volume_above_measured_percent": 22.0, "vCPU_hours": 1.3, "longest_run": "Our DFT code, BLYP relaxation (24 atoms, 24 k-points, 14 steps): 99 s on 16 vCPUs (AMD EPYC)", "notes_on_the_results": {"notes": ["Its relaxed structure has space group Cmce."]}}, {"method": "PBE", "program": "VASP 6.6.1", "caution": "Some of these results are doubtful; see the notes after them.", "values": {"volume": 51.09, "a": 16.647, "b": 6.542, "c": 11.259}, "minus_measured": {"volume": 4.82, "a": 0.662, "b": 0.223, "c": 0.264}, "volume_above_measured_percent": 10.4}, {"method": "PBE", "program": "our DFT code", "caution": "Some of these results are doubtful; see the notes after them.", "values": {"volume": 51.29, "a": 16.711, "b": 6.604, "c": 11.155}, "minus_measured": {"volume": 5.02, "a": 0.726, "b": 0.285, "c": 0.16}, "volume_above_measured_percent": 10.8, "vCPU_hours": 1.1, "longest_run": "Our DFT code, PBE relaxation (24 atoms, 24 k-points, 14 steps): 89 s on 16 vCPUs (AMD EPYC)"}, {"method": "PBEsol", "program": "our DFT code", "values": {"volume": 46.94, "a": 16.222, "b": 6.437, "c": 10.79}, "minus_measured": {"volume": 0.67, "a": 0.237, "b": 0.118, "c": -0.205}, "volume_above_measured_percent": 1.4, "vCPU_hours": 1.1, "longest_run": "Our DFT code, PBEsol relaxation (24 atoms, 24 k-points, 17 steps): 57 s on 16 vCPUs (AMD EPYC)"}, {"method": "PBEsol", "program": "VASP 6.6.1", "values": {"volume": 46.66, "a": 16.131, "b": 6.365, "c": 10.906}, "minus_measured": {"volume": 0.39, "a": 0.146, "b": 0.046, "c": -0.089}, "volume_above_measured_percent": 0.8}, {"method": "revPBE", "program": "our DFT code", "caution": "Some of these results are doubtful; see the notes after them.", "values": {"volume": 54.74, "a": 17.052, "b": 6.693, "c": 11.513}, "minus_measured": {"volume": 8.47, "a": 1.067, "b": 0.374, "c": 0.518}, "volume_above_measured_percent": 18.3, "vCPU_hours": 1.3, "longest_run": "Our DFT code, revPBE relaxation (24 atoms, 16 k-points, 10 steps): 2.0 min on 16 vCPUs (AMD EPYC)"}, {"method": "RPBE", "program": "our DFT code", "caution": "Some of these results are doubtful; see the notes after them.", "values": {"volume": 55.83, "a": 17.146, "b": 6.716, "c": 11.636}, "minus_measured": {"volume": 9.56, "a": 1.161, "b": 0.397, "c": 0.641}, "volume_above_measured_percent": 20.6, "vCPU_hours": 1.1, "longest_run": "Our DFT code, RPBE relaxation (24 atoms, 24 k-points, 10 steps): 2.3 min on 16 vCPUs (AMD EPYC)"}], "GGAs with dispersion forces": [{"method": "BEEF-vdW", "program": "VASP 6.6.1", "values": {"volume": 52.94, "a": 16.788, "b": 6.564, "c": 11.531}, "minus_measured": {"volume": 6.67, "a": 0.803, "b": 0.245, "c": 0.536}, "volume_above_measured_percent": 14.4}, {"method": "optB86b-vdW", "program": "VASP 6.6.1", "values": {"volume": 46.61, "a": 15.966, "b": 6.301, "c": 11.12}, "minus_measured": {"volume": 0.34, "a": -0.019, "b": -0.018, "c": 0.125}, "volume_above_measured_percent": 0.7}, {"method": "optB88-vdW", "program": "VASP 6.6.1", "values": {"volume": 47.5, "a": 16.08, "b": 6.338, "c": 11.185}, "minus_measured": {"volume": 1.23, "a": 0.095, "b": 0.019, "c": 0.19}, "volume_above_measured_percent": 2.6}, {"method": "PBE+D3", "program": "our DFT code", "values": {"volume": 47.45, "a": 16.071, "b": 6.35, "c": 11.159}, "minus_measured": {"volume": 1.18, "a": 0.086, "b": 0.031, "c": 0.164}, "volume_above_measured_percent": 2.5, "vCPU_hours": 0.89, "longest_run": "Our DFT code, PBE+D3 single point with band energies (24 atoms, 24 k-points, bands at 55 k-points): 48 s on 16 vCPUs (Intel Xeon)"}, {"method": "rev-vdW-DF2", "program": "VASP 6.6.1", "values": {"volume": 47.38, "a": 16.11, "b": 6.341, "c": 11.131}, "minus_measured": {"volume": 1.11, "a": 0.125, "b": 0.022, "c": 0.136}, "volume_above_measured_percent": 2.4}, {"method": "revPBE+D3", "program": "our DFT code", "values": {"volume": 48.22, "a": 16.09, "b": 6.38, "c": 11.275}, "minus_measured": {"volume": 1.95, "a": 0.105, "b": 0.061, "c": 0.28}, "volume_above_measured_percent": 4.2, "vCPU_hours": 0.71, "longest_run": "Our DFT code, revPBE+D3 single point (24 atoms, 8 k-points, spin-polarised): 39 s on 4 vCPUs (AMD EPYC)"}, {"method": "rVV10", "program": "VASP 6.6.1", "values": {"volume": 48.36, "a": 16.195, "b": 6.372, "c": 11.248}, "minus_measured": {"volume": 2.09, "a": 0.21, "b": 0.053, "c": 0.253}, "volume_above_measured_percent": 4.5}, {"method": "vdW-DF-cx", "program": "VASP 6.6.1", "values": {"volume": 46.07, "a": 15.924, "b": 6.267, "c": 11.079}, "minus_measured": {"volume": -0.2, "a": -0.061, "b": -0.052, "c": 0.084}, "volume_above_measured_percent": -0.4}, {"method": "vdW-DF2", "program": "VASP 6.6.1", "values": {"volume": 53.82, "a": 16.939, "b": 6.588, "c": 11.575}, "minus_measured": {"volume": 7.55, "a": 0.954, "b": 0.269, "c": 0.58}, "volume_above_measured_percent": 16.3}, {"method": "vdW-DF3-opt2", "program": "VASP 6.6.1", "values": {"volume": 46.64, "a": 16.001, "b": 6.299, "c": 11.105}, "minus_measured": {"volume": 0.37, "a": 0.016, "b": -0.02, "c": 0.11}, "volume_above_measured_percent": 0.8}], "meta-GGAs": [{"method": "LAK", "program": "VASP 6.6.1", "values": {"volume": 51.35, "a": 16.602, "b": 6.53, "c": 11.368}, "minus_measured": {"volume": 5.08, "a": 0.617, "b": 0.211, "c": 0.373}, "volume_above_measured_percent": 11.0}, {"method": "MS2", "program": "VASP 6.6.1", "values": {"volume": 49.33, "a": 16.444, "b": 6.46, "c": 11.146}, "minus_measured": {"volume": 3.06, "a": 0.459, "b": 0.141, "c": 0.151}, "volume_above_measured_percent": 6.6}, {"method": "r²SCAN", "program": "our DFT code", "values": {"volume": 49.53, "a": 16.405, "b": 6.456, "c": 11.224}, "minus_measured": {"volume": 3.26, "a": 0.42, "b": 0.137, "c": 0.229}, "volume_above_measured_percent": 7.0, "vCPU_hours": 1.2, "longest_run": "Our DFT code, r²SCAN single point with band energies (24 atoms, 24 k-points, bands at 20 k-points): 64 s on 16 vCPUs (AMD EPYC)"}, {"method": "r²SCAN", "program": "VASP 6.6.1", "values": {"volume": 49.57, "a": 16.409, "b": 6.455, "c": 11.231}, "minus_measured": {"volume": 3.3, "a": 0.424, "b": 0.136, "c": 0.236}, "volume_above_measured_percent": 7.1}, {"method": "r²SCAN", "program": "ABINIT 10.8.3", "values": {"volume": 49.91, "a": 16.452, "b": 6.465, "c": 11.262}, "minus_measured": {"volume": 3.64, "a": 0.467, "b": 0.146, "c": 0.267}, "volume_above_measured_percent": 7.9}, {"method": "r²SCAN+D3", "program": "our DFT code", "values": {"volume": 47.84, "a": 16.134, "b": 6.374, "c": 11.164}, "minus_measured": {"volume": 1.57, "a": 0.149, "b": 0.055, "c": 0.169}, "volume_above_measured_percent": 3.4, "vCPU_hours": 0.76, "longest_run": "Our DFT code, r²SCAN+D3 single point (24 atoms, 8 k-points, spin-polarised): 49 s on 4 vCPUs (AMD EPYC)"}, {"method": "r²SCAN+D4", "program": "our DFT code", "values": {"volume": 48.74, "a": 16.286, "b": 6.418, "c": 11.191}, "minus_measured": {"volume": 2.47, "a": 0.301, "b": 0.099, "c": 0.196}, "volume_above_measured_percent": 5.3, "vCPU_hours": 1.0, "longest_run": "Our DFT code, r²SCAN+D4 single point with band energies (24 atoms, 24 k-points, bands at 55 k-points): 65 s on 16 vCPUs (Intel Xeon)"}, {"method": "r²SCAN+rVV10", "program": "our DFT code", "values": {"volume": 47.23, "a": 16.051, "b": 6.346, "c": 11.129}, "minus_measured": {"volume": 0.96, "a": 0.066, "b": 0.027, "c": 0.134}, "volume_above_measured_percent": 2.1, "vCPU_hours": 1.0, "longest_run": "Our DFT code, r²SCAN+rVV10 relaxation (24 atoms, 24 k-points, 7 steps): 67 s on 16 vCPUs (Intel Xeon)"}, {"method": "r²SCAN-L", "program": "VASP 6.6.1", "values": {"volume": 49.47, "a": 16.451, "b": 6.44, "c": 11.207}, "minus_measured": {"volume": 3.2, "a": 0.466, "b": 0.121, "c": 0.212}, "volume_above_measured_percent": 6.9}, {"method": "SCAN", "program": "VASP 6.6.1", "values": {"volume": 49.08, "a": 16.334, "b": 6.428, "c": 11.22}, "minus_measured": {"volume": 2.81, "a": 0.349, "b": 0.109, "c": 0.225}, "volume_above_measured_percent": 6.1}], "hybrid functionals": [{"method": "B3LYP", "program": "our DFT code", "values": {"volume": 54.03, "a": 16.993, "b": 6.687, "c": 11.412}, "minus_measured": {"volume": 7.76, "a": 1.008, "b": 0.368, "c": 0.417}, "volume_above_measured_percent": 16.8, "vCPU_hours": 7.0, "longest_run": "Our DFT code, B3LYP relaxation (24 atoms, 2×2×2 k-mesh, 15 steps): 5.2 min on 32 vCPUs (AMD EPYC)", "notes_on_the_results": {"notes": ["Its relaxed structure has space group Cmce, to within 0.1 Å."]}}, {"method": "HSE06", "program": "our DFT code", "values": {"volume": 50.04, "a": 16.527, "b": 6.522, "c": 11.141}, "minus_measured": {"volume": 3.77, "a": 0.542, "b": 0.203, "c": 0.146}, "volume_above_measured_percent": 8.1, "vCPU_hours": 3.4, "longest_run": "Our DFT code, HSE06 relaxation (24 atoms, 8 k-points, 8 steps): 2.9 min on 32 vCPUs (AMD EPYC)"}, {"method": "HSE06", "program": "VASP 6.6.1", "values": {"volume": 49.93, "a": 16.524, "b": 6.487, "c": 11.177}, "minus_measured": {"volume": 3.66, "a": 0.539, "b": 0.168, "c": 0.182}, "volume_above_measured_percent": 7.9}, {"method": "HSE06+D3", "program": "our DFT code", "values": {"volume": 44.23, "a": 15.534, "b": 6.211, "c": 11}, "minus_measured": {"volume": -2.04, "a": -0.451, "b": -0.108, "c": 0.005}, "volume_above_measured_percent": -4.4, "vCPU_hours": 2.2, "longest_run": "Our DFT code, HSE06+D3 relaxation (24 atoms, 8 k-points, 7 steps): 87 s on 32 vCPUs (AMD EPYC)"}, {"method": "HSEsol", "program": "our DFT code", "values": {"volume": 46.87, "a": 16.124, "b": 6.34, "c": 11.005}, "minus_measured": {"volume": 0.6, "a": 0.139, "b": 0.021, "c": 0.01}, "volume_above_measured_percent": 1.3, "vCPU_hours": 9.2, "longest_run": "Our DFT code, HSEsol relaxation (24 atoms, 8 k-points, 6 steps): 13 min on 32 vCPUs (AMD EPYC)"}, {"method": "PBE0", "program": "our DFT code", "values": {"volume": 49.81, "a": 16.49, "b": 6.495, "c": 11.162}, "minus_measured": {"volume": 3.54, "a": 0.505, "b": 0.176, "c": 0.167}, "volume_above_measured_percent": 7.6, "vCPU_hours": 3.8, "longest_run": "Our DFT code, PBE0 relaxation (24 atoms, 8 k-points, 7 steps): 3.8 min on 32 vCPUs (Intel Xeon)"}, {"method": "r²SCAN0", "program": "our DFT code", "values": {"volume": 48.97, "a": 16.342, "b": 6.435, "c": 11.176}, "minus_measured": {"volume": 2.7, "a": 0.357, "b": 0.116, "c": 0.181}, "volume_above_measured_percent": 5.8, "vCPU_hours": 3.1, "longest_run": "Our DFT code, r²SCAN0 relaxation (24 atoms, 8 k-points, 5 steps): 2.7 min on 32 vCPUs (AMD EPYC)"}, {"method": "r²SCANh", "program": "our DFT code", "values": {"volume": 49.36, "a": 16.383, "b": 6.449, "c": 11.213}, "minus_measured": {"volume": 3.09, "a": 0.398, "b": 0.13, "c": 0.218}, "volume_above_measured_percent": 6.7, "vCPU_hours": 2.5, "longest_run": "Our DFT code, r²SCANh relaxation (24 atoms, 8 k-points, 3 steps): 1.7 min on 32 vCPUs (AMD EPYC)"}]}, "without_a_value": [{"methods": ["OFR2 in VASP"], "why": "Our set-up doesn't run it."}], "notes_on_the_results": {"notes_on_several_methods": [{"methods": ["AM05", "PBE", "PBEsol in our DFT code", "revPBE", "RPBE", "HSE06 in our DFT code"], "note": "Its relaxation moved far from the starting structure, so its bonding may differ from the real crystal's."}]}}